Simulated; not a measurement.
{"formula": "Tl2SnS3", "space_group": "C2/m", "property": "cell", "units": {"volume": "Å³ per atom", "a": "Å", "b": "Å", "c": "Å", "β": "degrees"}, "notes": ["The measured volume is a single paper's, mostly at room temperature, and other papers' can differ from it by 1 or 2%.", "A calculated cell leaves out zero-point and thermal expansion, unless its method names them.", "The starting structure is a measured one from the Crystallography Open Database, with 12 atoms in the primitive cell.", "The measured cell has been carried to the calculated one's setting, which needn't be its paper's.", "A method without structure_from relaxed the crystal itself. Its time sums all of its runs on this crystal, with any search of magnetic orders. A method with structure_from starts from that ground state, whose runs its time leaves out, and so does one with relaxed_again_from, which then relaxes the crystal by its own method. Runs on elements and free atoms, which many crystals share, are mostly left out too. Machines differ, so like runs' times can differ severalfold. K-points are counted before symmetry."], "measured": [{"quantity": "volume", "value": 27.15, "conditions": "at an unlisted temperature", "source": "Monatshefte für Chemie 115, 1133, 1984; COD 1540278"}, {"quantity": "a", "value": 23.052, "conditions": "at an unlisted temperature", "source": "Monatshefte für Chemie 115, 1133, 1984; COD 1540278"}, {"quantity": "b", "value": 3.837, "conditions": "at an unlisted temperature", "source": "Monatshefte für Chemie 115, 1133, 1984; COD 1540278"}, {"quantity": "c", "value": 7.386, "conditions": "at an unlisted temperature", "source": "Monatshefte für Chemie 115, 1133, 1984; COD 1540278"}, {"quantity": "β", "value": 94.04, "conditions": "at an unlisted temperature", "source": "Monatshefte für Chemie 115, 1133, 1984; COD 1540278"}], "calculated": {"the local density approximation": [{"method": "LDA", "program": "our DFT code", "values": {"volume": 25.26, "a": 22.2, "b": 3.804, "c": 7.185, "β": 92.68}, "minus_measured": {"volume": -1.89, "a": -0.852, "b": -0.033, "c": -0.201, "β": -1.36}, "volume_above_measured_percent": -7.0, "vCPU_hours": 0.19, "longest_run": "Our DFT code, LDA single point with band energies (12 atoms, 80 k-points, bands at 130 k-points): 21 s on 16 vCPUs (Intel Xeon)"}], "GGAs": [{"method": "AM05", "program": "VASP 6.6.1", "values": {"volume": 28.01}, "minus_measured": {"volume": 0.86}, "volume_above_measured_percent": 3.2}, {"method": "BLYP", "program": "our DFT code", "values": {"volume": 34.76}, "minus_measured": {"volume": 7.61}, "volume_above_measured_percent": 28.0, "vCPU_hours": 0.16, "longest_run": "Our DFT code, BLYP relaxation (12 atoms, 60 k-points, 13 steps): 13 s on 16 vCPUs (AMD EPYC)"}, {"method": "PBE", "program": "VASP 6.6.1", "values": {"volume": 29.63}, "minus_measured": {"volume": 2.48}, "volume_above_measured_percent": 9.1}, {"method": "PBE", "program": "our DFT code", "values": {"volume": 29.63}, "minus_measured": {"volume": 2.48}, "volume_above_measured_percent": 9.1, "vCPU_hours": 0.19, "longest_run": "Our DFT code, PBE single point with band energies (12 atoms, 80 k-points, bands at 132 k-points): 22 s on 16 vCPUs (AMD EPYC)"}, {"method": "PBEsol", "program": "our DFT code", "values": {"volume": 26.66}, "minus_measured": {"volume": -0.49}, "volume_above_measured_percent": -1.8, "vCPU_hours": 0.26, "longest_run": "Our DFT code, PBEsol relaxation (12 atoms, 60 k-points, 13 steps): 27 s on 16 vCPUs (Intel Xeon)"}, {"method": "PBEsol", "program": "VASP 6.6.1", "values": {"volume": 26.68, "a": 22.855, "b": 3.834, "c": 7.307, "β": 90.34}, "minus_measured": {"volume": -0.47, "a": -0.197, "b": -0.003, "c": -0.079, "β": -3.7}, "volume_above_measured_percent": -1.8}, {"method": "revPBE", "program": "our DFT code", "values": {"volume": 41.37}, "minus_measured": {"volume": 14.22}, "volume_above_measured_percent": 52.4, "vCPU_hours": 0.37, "longest_run": "Our DFT code, revPBE relaxation (12 atoms, 60 k-points, 22 steps): 39 s on 16 vCPUs (AMD EPYC)"}, {"method": "RPBE", "program": "our DFT code", "values": {"volume": 39.19}, "minus_measured": {"volume": 12.04}, "volume_above_measured_percent": 44.3, "vCPU_hours": 0.35, "longest_run": "Our DFT code, RPBE relaxation (12 atoms, 60 k-points, 18 steps): 41 s on 16 vCPUs (Intel Xeon)"}], "GGAs with dispersion forces": [{"method": "BEEF-vdW", "program": "VASP 6.6.1", "values": {"volume": 30.46}, "minus_measured": {"volume": 3.31}, "volume_above_measured_percent": 12.2}, {"method": "optB86b-vdW", "program": "VASP 6.6.1", "values": {"volume": 27.34, "a": 22.989, "b": 3.876, "c": 7.38, "β": 93.9}, "minus_measured": {"volume": 0.19, "a": -0.063, "b": 0.039, "c": -0.006, "β": -0.14}, "volume_above_measured_percent": 0.7}, {"method": "optB88-vdW", "program": "VASP 6.6.1", "values": {"volume": 28.02, "a": 23.15, "b": 3.91, "c": 7.444, "β": 93.47}, "minus_measured": {"volume": 0.87, "a": 0.098, "b": 0.073, "c": 0.058, "β": -0.57}, "volume_above_measured_percent": 3.2}, {"method": "PBE+D3", "program": "our DFT code", "caution": "Some of these results are doubtful; see the notes after them.", "values": {"volume": 28.11, "a": 23.278, "b": 3.901, "c": 7.461, "β": 95.39}, "minus_measured": {"volume": 0.96, "a": 0.226, "b": 0.064, "c": 0.075, "β": 1.35}, "volume_above_measured_percent": 3.5, "vCPU_hours": 0.15, "longest_run": "Our DFT code, PBE+D3 relaxation (12 atoms, 60 k-points, 11 steps): 13 s on 16 vCPUs (AMD EPYC)", "notes_on_the_results": {"notes": ["D3's coefficients change steeply with this crystal's size, which may have given it a false cell, energy, modulus or magnetic order."]}}, {"method": "rev-vdW-DF2", "program": "VASP 6.6.1", "values": {"volume": 27.56, "a": 23.062, "b": 3.885, "c": 7.399, "β": 93.63}, "minus_measured": {"volume": 0.41, "a": 0.01, "b": 0.048, "c": 0.013, "β": -0.41}, "volume_above_measured_percent": 1.5}, {"method": "revPBE+D3", "program": "our DFT code", "caution": "Some of these results are doubtful; see the notes after them.", "values": {"volume": 28.88, "a": 23.393, "b": 3.943, "c": 7.574, "β": 97.16}, "minus_measured": {"volume": 1.73, "a": 0.341, "b": 0.106, "c": 0.188, "β": 3.12}, "volume_above_measured_percent": 6.4, "vCPU_hours": 0.29, "longest_run": "Our DFT code, revPBE+D3 relaxation (12 atoms, 60 k-points, 13 steps): 36 s on 16 vCPUs (Intel Xeon)", "notes_on_the_results": {"notes": ["D3's coefficients change steeply with this crystal's size, which may have given it a false cell, energy, modulus or magnetic order."]}}, {"method": "rVV10", "program": "VASP 6.6.1", "values": {"volume": 28.15, "a": 23.039, "b": 3.935, "c": 7.468, "β": 93.85}, "minus_measured": {"volume": 1.0, "a": -0.013, "b": 0.098, "c": 0.082, "β": -0.19}, "volume_above_measured_percent": 3.7}, {"method": "vdW-DF-cx", "program": "VASP 6.6.1", "values": {"volume": 26.7, "a": 22.798, "b": 3.849, "c": 7.322, "β": 94.21}, "minus_measured": {"volume": -0.45, "a": -0.254, "b": 0.012, "c": -0.064, "β": 0.17}, "volume_above_measured_percent": -1.7}, {"method": "vdW-DF2", "program": "VASP 6.6.1", "values": {"volume": 31.36, "a": 24.011, "b": 4.053, "c": 7.737, "β": 91.88}, "minus_measured": {"volume": 4.21, "a": 0.959, "b": 0.216, "c": 0.351, "β": -2.16}, "volume_above_measured_percent": 15.5}, {"method": "vdW-DF3-opt2", "program": "VASP 6.6.1", "values": {"volume": 27.23, "a": 22.928, "b": 3.876, "c": 7.373, "β": 94.12}, "minus_measured": {"volume": 0.08, "a": -0.124, "b": 0.039, "c": -0.013, "β": 0.08}, "volume_above_measured_percent": 0.3}], "meta-GGAs": [{"method": "LAK", "program": "VASP 6.6.1", "values": {"volume": 29.97, "a": 23.863, "b": 3.947, "c": 7.648, "β": 93.03}, "minus_measured": {"volume": 2.82, "a": 0.811, "b": 0.11, "c": 0.262, "β": -1.01}, "volume_above_measured_percent": 10.4, "notes_on_the_results": {"notes": ["With the PAW file Sn_sv_GW, LAK's forces can be rough on this run's grid, so the atoms' positions and the cell may be slightly off, and with them the gap and its edges' k-points."]}}, {"method": "MS2", "program": "VASP 6.6.1", "values": {"volume": 27.72}, "minus_measured": {"volume": 0.57}, "volume_above_measured_percent": 2.1}, {"method": "OFR2", "program": "VASP 6.6.1", "values": {"volume": 27.11, "a": 23.069, "b": 3.842, "c": 7.347, "β": 92.32}, "minus_measured": {"volume": -0.04, "a": 0.017, "b": 0.005, "c": -0.039, "β": -1.72}, "volume_above_measured_percent": -0.2}, {"method": "r²SCAN", "program": "our DFT code", "values": {"volume": 28.29}, "minus_measured": {"volume": 1.14}, "volume_above_measured_percent": 4.2, "vCPU_hours": 0.23, "longest_run": "Our DFT code, r²SCAN relaxation (12 atoms, 36 k-points, 11 steps): 21 s on 16 vCPUs (Intel Xeon)"}, {"method": "r²SCAN", "program": "VASP 6.6.1", "values": {"volume": 28.25, "a": 23.488, "b": 3.871, "c": 7.457, "β": 91.12}, "minus_measured": {"volume": 1.1, "a": 0.436, "b": 0.034, "c": 0.071, "β": -2.92}, "volume_above_measured_percent": 4.0}, {"method": "r²SCAN", "program": "ABINIT 10.8.3", "values": {"volume": 28.27, "a": 23.467, "b": 3.874, "c": 7.465, "β": 91.72}, "minus_measured": {"volume": 1.12, "a": 0.415, "b": 0.037, "c": 0.079, "β": -2.32}, "volume_above_measured_percent": 4.1}, {"method": "r²SCAN+D3", "program": "our DFT code", "values": {"volume": 27.33, "a": 23.069, "b": 3.855, "c": 7.387, "β": 93.07}, "minus_measured": {"volume": 0.18, "a": 0.017, "b": 0.018, "c": 0.001, "β": -0.97}, "volume_above_measured_percent": 0.6, "vCPU_hours": 0.16, "longest_run": "Our DFT code, r²SCAN+D3 relaxation (12 atoms, 36 k-points, 11 steps): 14 s on 16 vCPUs (Intel Xeon)"}, {"method": "r²SCAN+D4", "program": "our DFT code", "values": {"volume": 27.87, "a": 23.24, "b": 3.874, "c": 7.439, "β": 93.05}, "minus_measured": {"volume": 0.72, "a": 0.188, "b": 0.037, "c": 0.053, "β": -0.99}, "volume_above_measured_percent": 2.6, "vCPU_hours": 0.17, "longest_run": "Our DFT code, r²SCAN+D4 relaxation (12 atoms, 36 k-points, 11 steps): 15 s on 16 vCPUs (Intel Xeon)"}, {"method": "r²SCAN+rVV10", "program": "our DFT code", "values": {"volume": 27.13, "a": 22.97, "b": 3.851, "c": 7.376, "β": 93.69}, "minus_measured": {"volume": -0.02, "a": -0.082, "b": 0.014, "c": -0.01, "β": -0.35}, "volume_above_measured_percent": -0.1, "vCPU_hours": 0.19, "longest_run": "Our DFT code, r²SCAN+rVV10 relaxation (12 atoms, 120 k-points, 2 steps): 14 s on 16 vCPUs (Intel Xeon)"}, {"method": "SCAN", "program": "VASP 6.6.1", "values": {"volume": 27.94, "a": 23.36, "b": 3.864, "c": 7.432, "β": 91.95}, "minus_measured": {"volume": 0.79, "a": 0.308, "b": 0.027, "c": 0.046, "β": -2.09}, "volume_above_measured_percent": 2.9}], "hybrid functionals": [{"method": "B3LYP", "program": "our DFT code", "values": {"volume": 32.44}, "minus_measured": {"volume": 5.29}, "volume_above_measured_percent": 19.5, "vCPU_hours": 1.5, "longest_run": "Our DFT code, B3LYP relaxation (12 atoms, 25 k-points, 13 steps): 2.2 min on 16 vCPUs (AMD EPYC)", "notes_on_the_results": {"notes": ["Its relaxed structure has space group Cmcm, to within 0.1 Å."]}}, {"method": "HSE06", "program": "our DFT code", "values": {"volume": 29.21, "a": 24.13, "b": 3.867, "c": 7.513, "β": 90.28}, "minus_measured": {"volume": 2.06, "a": 1.078, "b": 0.03, "c": 0.127, "β": -3.76}, "volume_above_measured_percent": 7.6, "vCPU_hours": 1.1, "longest_run": "Our DFT code, HSE06 relaxation (12 atoms, 25 k-points, 11 steps): 87 s on 16 vCPUs (Intel Xeon)", "notes_on_the_results": {"notes": ["Its relaxed structure has space group Cmcm, to within 0.1 Å."]}}, {"method": "HSE06", "program": "VASP 6.6.1", "values": {"volume": 29.51, "a": 24.442, "b": 3.862, "c": 7.508, "β": 92.08}, "minus_measured": {"volume": 2.36, "a": 1.39, "b": 0.025, "c": 0.122, "β": -1.96}, "volume_above_measured_percent": 8.7}, {"method": "HSE06+D3", "program": "our DFT code", "values": {"volume": 26.2, "a": 22.663, "b": 3.816, "c": 7.304, "β": 95.33}, "minus_measured": {"volume": -0.95, "a": -0.389, "b": -0.021, "c": -0.082, "β": 1.29}, "volume_above_measured_percent": -3.5, "vCPU_hours": 0.63, "longest_run": "Our DFT code, HSE06+D3 relaxation (12 atoms, 25 k-points, 9 steps): 49 s on 16 vCPUs (AMD EPYC)"}, {"method": "HSEsol", "program": "our DFT code", "values": {"volume": 27.02, "a": 23.176, "b": 3.816, "c": 7.337, "β": 91.97}, "minus_measured": {"volume": -0.13, "a": 0.124, "b": -0.021, "c": -0.049, "β": -2.07}, "volume_above_measured_percent": -0.5, "vCPU_hours": 7.4, "longest_run": "Our DFT code, HSEsol relaxation (12 atoms, 25 k-points, 13 steps): 23 min on 16 vCPUs (Intel Xeon)"}, {"method": "PBE0", "program": "our DFT code", "values": {"volume": 29.08, "a": 24.077, "b": 3.863, "c": 7.504, "β": 90.21}, "minus_measured": {"volume": 1.93, "a": 1.025, "b": 0.026, "c": 0.118, "β": -3.83}, "volume_above_measured_percent": 7.1, "vCPU_hours": 1.3, "longest_run": "Our DFT code, PBE0 relaxation (12 atoms, 25 k-points, 10 steps): 2.1 min on 16 vCPUs (Intel Xeon)", "notes_on_the_results": {"notes": ["Its relaxed structure has space group Cmcm, to within 0.1 Å."]}}, {"method": "r²SCAN0", "program": "our DFT code", "values": {"volume": 28.28, "a": 23.682, "b": 3.849, "c": 7.451, "β": 91.9}, "minus_measured": {"volume": 1.13, "a": 0.63, "b": 0.012, "c": 0.065, "β": -2.14}, "volume_above_measured_percent": 4.2, "vCPU_hours": 1.8, "longest_run": "Our DFT code, r²SCAN0 relaxation (12 atoms, 25 k-points, 13 steps): 5.0 min on 16 vCPUs (Intel Xeon)"}, {"method": "r²SCANh", "program": "our DFT code", "values": {"volume": 28.3}, "minus_measured": {"volume": 1.15}, "volume_above_measured_percent": 4.2, "vCPU_hours": 0.92, "longest_run": "Our DFT code, r²SCANh single point with band energies (12 atoms, 64 k-points, bands at 4 k-points): 82 s on 16 vCPUs (Intel Xeon)"}]}, "without_a_value": [{"methods": ["revTPSS in VASP"], "why": "Our set-up doesn't run it."}, {"methods": ["r²SCAN-L in VASP"], "why": "Our set-up doesn't run it."}], "notes_on_the_results": {"notes_on_several_methods": [{"methods": ["AM05", "BLYP", "PBE", "PBEsol in our DFT code", "revPBE", "RPBE", "BEEF-vdW", "MS2", "r²SCAN in our DFT code", "r²SCANh"], "note": "Its relaxed structure has space group Cmcm."}]}}